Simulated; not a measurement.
{"formula": "SmPO4", "space_group": "P2_1/c", "property": "formation and cohesive energy", "units": {"formation energy": "eV per atom"}, "notes": ["A measured enthalpy of formation is usually for about 298 K, and from the elements in their standard states. It includes zero-point motion and the heat that the compound and its elements take up from 0 K, which a calculated formation energy leaves out.", "The measured volume is a single paper's, mostly at room temperature, and other papers' can differ from it by 1 or 2%.", "The starting structure is a measured one from the Crystallography Open Database, with 24 atoms in the primitive cell.", "Our PAW files hold the 4f electrons of Sm in the core, as those of a trivalent ion, so its 4f moments and levels are left out unless a method treats that shell by name.", "A method without structure_from relaxed the crystal itself. Its time sums all of its runs on this crystal, with any search of magnetic orders. A method with structure_from starts from that ground state, whose runs its time leaves out, and so does one with relaxed_again_from, which then relaxes the crystal by its own method. Runs on elements and free atoms, which many crystals share, are mostly left out too. Machines differ, so like runs' times can differ severalfold. K-points are counted before symmetry."], "measured": [{"quantity": "enthalpy of formation", "value": -3.396, "conditions": "at 298 K, by high-temperature drop solution calorimetry, taken here to be of the form with space group P2_1/c", "source": "Shelyug et al., Frontiers in Chemistry, 2018", "remark": "Measured enthalpies take phosphorus as white or red, and white lies well above the black form that is calculated."}], "calculated": {"the local density approximation": [{"method": "LDA", "program": "dft", "notes": ["Its PAW files were made for PBE, and in tests two programs' LDA formation energies typically differed by 0.01 eV per atom, and by 0.02 in oxides."], "values": {"formation energy": -3.363}, "minus_measured": {"formation energy": 0.033}, "volume_above_measured_percent": -4.0, "vCPU_hours": 0.2, "longest_run": "LDA relaxation (24 atoms, 36 k-points, 6 steps): 25 s on 16 vCPUs (Intel Xeon)"}], "GGAs": [{"method": "BLYP", "program": "dft", "values": {"formation energy": -3.009}, "minus_measured": {"formation energy": 0.387}, "volume_above_measured_percent": 6.5, "vCPU_hours": 0.29, "longest_run": "BLYP relaxation (24 atoms, 36 k-points, 8 steps): 31 s on 16 vCPUs (Intel Xeon)"}, {"method": "PBE", "program": "dft", "values": {"formation energy": -2.967}, "minus_measured": {"formation energy": 0.429}, "volume_above_measured_percent": 3.3, "vCPU_hours": 0.3, "longest_run": "PBE relaxation (24 atoms, 36 k-points, 7 steps): 26 s on 16 vCPUs (Intel Xeon)"}, {"method": "PBEsol", "program": "dft", "values": {"formation energy": -3.076}, "minus_measured": {"formation energy": 0.32}, "volume_above_measured_percent": -0.8, "vCPU_hours": 0.38, "longest_run": "PBEsol relaxation (24 atoms, 36 k-points, 7 steps): 58 s on 16 vCPUs (Intel Xeon)"}, {"method": "revPBE", "program": "dft", "values": {"formation energy": -2.8}, "minus_measured": {"formation energy": 0.596}, "volume_above_measured_percent": 6.1, "vCPU_hours": 0.26, "longest_run": "revPBE relaxation (24 atoms, 36 k-points, 8 steps): 27 s on 16 vCPUs (Intel Xeon)"}, {"method": "RPBE", "program": "dft", "values": {"formation energy": -2.786}, "minus_measured": {"formation energy": 0.61}, "volume_above_measured_percent": 7.1, "vCPU_hours": 0.32, "longest_run": "RPBE relaxation (24 atoms, 36 k-points, 9 steps): 42 s on 16 vCPUs (Intel Xeon)"}], "GGAs with dispersion forces": [{"method": "PBE+D3", "program": "dft", "values": {"formation energy": -3.048}, "minus_measured": {"formation energy": 0.348}, "volume_above_measured_percent": 0.9, "vCPU_hours": 0.28, "longest_run": "PBE+D3 relaxation (24 atoms, 36 k-points, 6 steps): 30 s on 16 vCPUs (Intel Xeon)"}, {"method": "revPBE+D3", "program": "dft", "values": {"formation energy": -2.957}, "minus_measured": {"formation energy": 0.439}, "volume_above_measured_percent": 1.0, "vCPU_hours": 0.28, "longest_run": "revPBE+D3 relaxation (24 atoms, 36 k-points, 7 steps): 21 s on 16 vCPUs (Intel Xeon)"}], "meta-GGAs": [{"method": "r²SCAN", "program": "dft", "values": {}, "minus_measured": {}, "volume_above_measured_percent": 0.2, "vCPU_hours": 0.3, "longest_run": "r²SCAN single point with band energies (24 atoms, 36 k-points, bands at 98 k-points): 23 s on 16 vCPUs (Intel Xeon)"}, {"method": "r²SCAN+D3", "program": "dft", "values": {}, "minus_measured": {}, "volume_above_measured_percent": -0.8, "vCPU_hours": 0.33, "longest_run": "r²SCAN+D3 single point with band energies (24 atoms, 36 k-points, bands at 98 k-points): 28 s on 16 vCPUs (Intel Xeon)"}, {"method": "r²SCAN+D4", "program": "dft", "values": {}, "minus_measured": {}, "volume_above_measured_percent": -0.7, "vCPU_hours": 0.24, "longest_run": "r²SCAN+D4 single point (24 atoms, 36 k-points, spin-polarised): 19 s on 4 vCPUs (AMD EPYC)"}, {"method": "r²SCAN+rVV10", "program": "dft", "values": {}, "minus_measured": {}, "volume_above_measured_percent": -1.0, "vCPU_hours": 0.37, "longest_run": "r²SCAN+rVV10 single point (24 atoms, 144 k-points): 29 s on 16 vCPUs (Intel Xeon)"}], "hybrid functionals": [{"method": "B3LYP", "program": "dft", "values": {"formation energy": -3.219}, "minus_measured": {"formation energy": 0.177}, "volume_above_measured_percent": 3.4, "vCPU_hours": 2.0, "longest_run": "B3LYP relaxation (24 atoms, 12 k-points, 8 steps): 5.1 min on 16 vCPUs (Intel Xeon)"}, {"method": "HSE06", "program": "dft", "values": {}, "minus_measured": {}, "volume_above_measured_percent": 0.6, "vCPU_hours": 2.2, "longest_run": "HSE06 relaxation (24 atoms, 12 k-points, 6 steps): 5.2 min on 16 vCPUs (Intel Xeon)"}, {"method": "HSE06+D3", "program": "dft", "values": {"formation energy": -3.227}, "minus_measured": {"formation energy": 0.169}, "volume_above_measured_percent": -2.1, "vCPU_hours": 1.8, "longest_run": "HSE06 single point with band energies (24 atoms, 3×3×3 k-mesh, bands at 3 k-points): 3.0 min on 16 vCPUs (Intel Xeon)"}, {"method": "HSEsol", "program": "dft", "values": {"formation energy": -3.244}, "minus_measured": {"formation energy": 0.152}, "volume_above_measured_percent": -2.2, "vCPU_hours": 1.8, "longest_run": "HSEsol relaxation (24 atoms, 12 k-points, 6 steps): 4.0 min on 16 vCPUs (Intel Xeon)"}, {"method": "PBE0", "program": "dft", "values": {}, "minus_measured": {}, "volume_above_measured_percent": 0.5, "vCPU_hours": 1.9, "longest_run": "PBE0 relaxation (24 atoms, 12 k-points, 6 steps): 5.0 min on 16 vCPUs (Intel Xeon)"}, {"method": "r²SCAN0", "program": "dft", "values": {}, "minus_measured": {}, "volume_above_measured_percent": -1.1, "vCPU_hours": 3.5, "longest_run": "r²SCAN0 relaxation (24 atoms, 12 k-points, 6 steps): 8.9 min on 16 vCPUs (Intel Xeon)"}, {"method": "r²SCANh", "program": "dft", "values": {}, "minus_measured": {}, "volume_above_measured_percent": -0.3, "vCPU_hours": 2.0, "longest_run": "r²SCANh relaxation (24 atoms, 12 k-points, 5 steps): 4.0 min on 16 vCPUs (Intel Xeon)"}]}}